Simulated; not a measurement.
{"formula": "Re3B", "space_group": "Cmcm", "property": "cell", "units": {"volume": "Å³ per atom", "a": "Å", "b": "Å", "c": "Å"}, "notes": ["The measured volume is a single paper's, mostly at room temperature, and other papers' can differ from it by 1 or 2%.", "A calculated cell leaves out zero-point and thermal expansion, unless its method names them.", "The starting structure is a measured one from the Crystallography Open Database, with 8 atoms in the primitive cell.", "This is the usual orthorhombic Re₃B. A monoclinic form has been made under high pressure, of which we have no coordinates.", "A method without structure_from relaxed the crystal itself. Its time sums all of its runs on this crystal, with any search of magnetic orders. A method with structure_from starts from that ground state, whose runs its time leaves out, and so does one with relaxed_again_from, which then relaxes the crystal by its own method. Runs on elements and free atoms, which many crystals share, are mostly left out too. Machines differ, so like runs' times can differ severalfold. K-points are counted before symmetry."], "measured": [{"quantity": "volume", "value": 12.21, "conditions": "at an unlisted temperature", "source": "Acta Chemica Scandinavica, 1960; COD 1511311"}, {"quantity": "a", "value": 2.89, "conditions": "at an unlisted temperature", "source": "Acta Chemica Scandinavica, 1960; COD 1511311"}, {"quantity": "b", "value": 9.313, "conditions": "at an unlisted temperature", "source": "Acta Chemica Scandinavica, 1960; COD 1511311"}, {"quantity": "c", "value": 7.258, "conditions": "at an unlisted temperature", "source": "Acta Chemica Scandinavica, 1960; COD 1511311"}], "calculated": {"the local density approximation": [{"method": "LDA", "program": "our DFT code", "values": {"volume": 12.03, "a": 2.865, "b": 9.284, "c": 7.234}, "minus_measured": {"volume": -0.18, "a": -0.025, "b": -0.029, "c": -0.024}, "volume_above_measured_percent": -1.5, "vCPU_hours": 0.13, "longest_run": "Our DFT code, LDA single point (8 atoms, 960 k-points): 19 s on 4 vCPUs (AMD EPYC)"}], "GGAs": [{"method": "BLYP", "program": "our DFT code", "values": {"volume": 13.01, "a": 2.932, "b": 9.513, "c": 7.463}, "minus_measured": {"volume": 0.8, "a": 0.042, "b": 0.2, "c": 0.205}, "volume_above_measured_percent": 6.6, "vCPU_hours": 0.13, "longest_run": "Our DFT code, BLYP relaxation (8 atoms, 432 k-points, 6 steps): 19 s on 4 vCPUs (Intel Xeon)"}, {"method": "PBE", "program": "our DFT code", "values": {"volume": 12.52, "a": 2.905, "b": 9.397, "c": 7.337}, "minus_measured": {"volume": 0.31, "a": 0.015, "b": 0.084, "c": 0.079}, "volume_above_measured_percent": 2.5, "vCPU_hours": 0.16, "longest_run": "Our DFT code, PBE single point with band energies (8 atoms, 432 k-points, bands at 360 k-points): 18 s on 4 vCPUs (Intel Xeon)"}, {"method": "PBEsol", "program": "our DFT code", "values": {"volume": 12.21, "a": 2.881, "b": 9.329, "c": 7.268}, "minus_measured": {"volume": 0.0, "a": -0.009, "b": 0.016, "c": 0.01}, "volume_above_measured_percent": 0.0, "vCPU_hours": 0.13, "longest_run": "Our DFT code, PBEsol relaxation (8 atoms, 432 k-points, 6 steps): 18 s on 4 vCPUs (Intel Xeon)"}, {"method": "revPBE", "program": "our DFT code", "values": {"volume": 12.62, "a": 2.913, "b": 9.421, "c": 7.355}, "minus_measured": {"volume": 0.41, "a": 0.023, "b": 0.108, "c": 0.097}, "volume_above_measured_percent": 3.3, "vCPU_hours": 0.15, "longest_run": "Our DFT code, revPBE relaxation (8 atoms, 432 k-points, 8 steps): 21 s on 4 vCPUs (Intel Xeon)"}, {"method": "RPBE", "program": "our DFT code", "values": {"volume": 12.65, "a": 2.916, "b": 9.43, "c": 7.362}, "minus_measured": {"volume": 0.44, "a": 0.026, "b": 0.117, "c": 0.104}, "volume_above_measured_percent": 3.6, "vCPU_hours": 0.11, "longest_run": "Our DFT code, RPBE relaxation (8 atoms, 432 k-points, 6 steps): 19 s on 4 vCPUs (Intel Xeon)"}], "GGAs with dispersion forces": [{"method": "BEEF-vdW", "program": "VASP 6.6.1", "values": {"volume": 12.53, "a": 2.91, "b": 9.395, "c": 7.337}, "minus_measured": {"volume": 0.32, "a": 0.02, "b": 0.082, "c": 0.079}, "volume_above_measured_percent": 2.7}, {"method": "optB86b-vdW", "program": "VASP 6.6.1", "values": {"volume": 12.4, "a": 2.896, "b": 9.378, "c": 7.308}, "minus_measured": {"volume": 0.19, "a": 0.006, "b": 0.065, "c": 0.05}, "volume_above_measured_percent": 1.6}, {"method": "optB88-vdW", "program": "VASP 6.6.1", "values": {"volume": 12.59, "a": 2.907, "b": 9.425, "c": 7.349}, "minus_measured": {"volume": 0.38, "a": 0.017, "b": 0.112, "c": 0.091}, "volume_above_measured_percent": 3.1}, {"method": "PBE+D3", "program": "our DFT code", "values": {"volume": 12.27, "a": 2.886, "b": 9.339, "c": 7.284}, "minus_measured": {"volume": 0.06, "a": -0.004, "b": 0.026, "c": 0.026}, "volume_above_measured_percent": 0.5, "vCPU_hours": 0.13, "longest_run": "Our DFT code, PBE+D3 single point with band energies (8 atoms, 432 k-points, bands at 396 k-points): 18 s on 4 vCPUs (Intel Xeon)"}, {"method": "rev-vdW-DF2", "program": "VASP 6.6.1", "values": {"volume": 12.41, "a": 2.896, "b": 9.379, "c": 7.311}, "minus_measured": {"volume": 0.2, "a": 0.006, "b": 0.066, "c": 0.053}, "volume_above_measured_percent": 1.6}, {"method": "revPBE+D3", "program": "our DFT code", "values": {"volume": 12.16, "a": 2.877, "b": 9.314, "c": 7.26}, "minus_measured": {"volume": -0.05, "a": -0.013, "b": 0.001, "c": 0.002}, "volume_above_measured_percent": -0.4, "vCPU_hours": 0.12, "longest_run": "Our DFT code, revPBE+D3 relaxation (8 atoms, 432 k-points, 6 steps): 17 s on 4 vCPUs (Intel Xeon)"}, {"method": "rVV10", "program": "VASP 6.6.1", "values": {"volume": 12.81, "a": 2.928, "b": 9.46, "c": 7.4}, "minus_measured": {"volume": 0.6, "a": 0.038, "b": 0.147, "c": 0.142}, "volume_above_measured_percent": 4.9}, {"method": "vdW-DF-cx", "program": "VASP 6.6.1", "values": {"volume": 12.29, "a": 2.888, "b": 9.353, "c": 7.281}, "minus_measured": {"volume": 0.08, "a": -0.002, "b": 0.04, "c": 0.023}, "volume_above_measured_percent": 0.7}, {"method": "vdW-DF2", "program": "VASP 6.6.1", "values": {"volume": 13.29, "a": 2.955, "b": 9.574, "c": 7.518}, "minus_measured": {"volume": 1.08, "a": 0.065, "b": 0.261, "c": 0.26}, "volume_above_measured_percent": 8.9}, {"method": "vdW-DF3-opt2", "program": "VASP 6.6.1", "values": {"volume": 12.38, "a": 2.894, "b": 9.373, "c": 7.306}, "minus_measured": {"volume": 0.17, "a": 0.004, "b": 0.06, "c": 0.048}, "volume_above_measured_percent": 1.4}], "meta-GGAs": [{"method": "MS2", "program": "VASP 6.6.1", "values": {"volume": 12.15, "a": 2.878, "b": 9.306, "c": 7.258}, "minus_measured": {"volume": -0.06, "a": -0.012, "b": -0.007, "c": 0.0}, "volume_above_measured_percent": -0.5}, {"method": "revTPSS", "program": "VASP 6.6.1", "values": {"volume": 12.17, "a": 2.881, "b": 9.31, "c": 7.26}, "minus_measured": {"volume": -0.04, "a": -0.009, "b": -0.003, "c": 0.002}, "volume_above_measured_percent": -0.3}, {"method": "r²SCAN", "program": "our DFT code", "values": {"volume": 12.31, "a": 2.897, "b": 9.341, "c": 7.279}, "minus_measured": {"volume": 0.1, "a": 0.007, "b": 0.028, "c": 0.021}, "volume_above_measured_percent": 0.9, "vCPU_hours": 0.17, "longest_run": "Our DFT code, r²SCAN single point (8 atoms, 864 k-points): 18 s on 4 vCPUs (Intel Xeon)"}, {"method": "r²SCAN", "program": "VASP 6.6.1", "values": {"volume": 12.3, "a": 2.896, "b": 9.333, "c": 7.283}, "minus_measured": {"volume": 0.09, "a": 0.006, "b": 0.02, "c": 0.025}, "volume_above_measured_percent": 0.8}, {"method": "r²SCAN+D3", "program": "our DFT code", "values": {"volume": 12.2, "a": 2.888, "b": 9.317, "c": 7.257}, "minus_measured": {"volume": -0.01, "a": -0.002, "b": 0.004, "c": -0.001}, "volume_above_measured_percent": 0.0, "vCPU_hours": 0.23, "longest_run": "Our DFT code, r²SCAN+D3 single point (8 atoms, 960 k-points): 22 s on 4 vCPUs (AMD EPYC)"}, {"method": "r²SCAN+D4", "program": "our DFT code", "values": {"volume": 12.25, "a": 2.892, "b": 9.324, "c": 7.265}, "minus_measured": {"volume": 0.04, "a": 0.002, "b": 0.011, "c": 0.007}, "volume_above_measured_percent": 0.3, "vCPU_hours": 0.14, "longest_run": "Our DFT code, r²SCAN+D4 single point (8 atoms, 864 k-points): 18 s on 4 vCPUs (Intel Xeon)"}, {"method": "r²SCAN+rVV10", "program": "our DFT code", "values": {"volume": 12.24, "a": 2.89, "b": 9.327, "c": 7.263}, "minus_measured": {"volume": 0.03, "a": 0.0, "b": 0.014, "c": 0.005}, "volume_above_measured_percent": 0.2, "vCPU_hours": 0.2, "longest_run": "Our DFT code, r²SCAN+rVV10 single point (8 atoms, 960 k-points): 19 s on 4 vCPUs (Intel Xeon)"}, {"method": "r²SCAN, at 300 K with vibrations", "program": "Our DFT code; the learned potential PET-OMAD; the learned potential PET-MAD; the learned potential PET-OMat", "structure_from": "r²SCAN", "calculation": "quasi-harmonic phonons", "notes": ["Learned potentials only chose its wavevectors and screened its stability."], "values": {"volume": 12.39}, "details": {"volume": "and 12.31 without them"}, "minus_measured": {"volume": 0.18}, "vCPU_hours": 10, "longest_run": "Our DFT code, r²SCAN single point (24 atoms, 480 k-points): 91 s on 16 vCPUs (Intel Xeon)"}], "hybrid functionals": [{"method": "B3LYP", "program": "our DFT code", "values": {"volume": 12.62, "a": 2.908, "b": 9.384, "c": 7.399}, "minus_measured": {"volume": 0.41, "a": 0.018, "b": 0.071, "c": 0.141}, "volume_above_measured_percent": 3.4, "vCPU_hours": 2.2, "longest_run": "Our DFT code, B3LYP single point (8 atoms, 108 k-points, spin-polarised): 3.3 min on 16 vCPUs (AMD EPYC)"}, {"method": "HSE06", "program": "our DFT code", "values": {"volume": 12.18, "a": 2.885, "b": 9.315, "c": 7.252}, "minus_measured": {"volume": -0.03, "a": -0.005, "b": 0.002, "c": -0.006}, "volume_above_measured_percent": -0.2, "vCPU_hours": 1.7, "longest_run": "Our DFT code, HSE06 relaxation (8 atoms, 108 k-points, 7 steps): 2.7 min on 16 vCPUs (AMD EPYC)"}, {"method": "HSE06+D3", "program": "our DFT code", "values": {"volume": 11.87, "a": 2.858, "b": 9.236, "c": 7.193}, "minus_measured": {"volume": -0.34, "a": -0.032, "b": -0.077, "c": -0.065}, "volume_above_measured_percent": -2.8, "vCPU_hours": 3.0, "longest_run": "Our DFT code, HSE06+D3 relaxation (8 atoms, 144 k-points, 7 steps): 5.7 min on 16 vCPUs (AMD EPYC)"}, {"method": "HSEsol", "program": "our DFT code", "values": {"volume": 12.01, "a": 2.872, "b": 9.269, "c": 7.218}, "minus_measured": {"volume": -0.2, "a": -0.018, "b": -0.044, "c": -0.04}, "volume_above_measured_percent": -1.7, "vCPU_hours": 2.1, "longest_run": "Our DFT code, HSEsol relaxation (8 atoms, 108 k-points, 7 steps): 4.6 min on 16 vCPUs (AMD EPYC)"}, {"method": "PBE0", "program": "our DFT code", "values": {"volume": 12.19, "a": 2.885, "b": 9.286, "c": 7.277}, "minus_measured": {"volume": -0.02, "a": -0.005, "b": -0.027, "c": 0.019}, "volume_above_measured_percent": -0.2, "vCPU_hours": 4.0, "longest_run": "Our DFT code, PBE0 relaxation (8 atoms, 108 k-points, 6 steps): 7.3 min on 16 vCPUs (AMD EPYC)"}, {"method": "r²SCAN0", "program": "our DFT code", "values": {"volume": 12.07, "a": 2.881, "b": 9.298, "c": 7.212}, "minus_measured": {"volume": -0.14, "a": -0.009, "b": -0.015, "c": -0.046}, "volume_above_measured_percent": -1.1, "vCPU_hours": 2.0, "longest_run": "Our DFT code, r²SCAN0 relaxation (8 atoms, 108 k-points, 9 steps): 3.4 min on 16 vCPUs (AMD EPYC)"}, {"method": "r²SCANh", "program": "our DFT code", "values": {"volume": 12.21, "a": 2.89, "b": 9.281, "c": 7.285}, "minus_measured": {"volume": 0.0, "a": 0.0, "b": -0.032, "c": 0.027}, "volume_above_measured_percent": 0.0, "vCPU_hours": 2.6, "longest_run": "Our DFT code, r²SCANh relaxation (8 atoms, 108 k-points, 7 steps): 4.5 min on 16 vCPUs (AMD EPYC)"}]}, "without_a_value": [{"methods": ["AM05 in VASP"], "why": "Our set-up doesn't run it."}, {"methods": ["LAK in VASP"], "why": "Our set-up doesn't run it."}, {"methods": ["SCAN in VASP"], "why": "Our set-up doesn't run it."}, {"methods": ["OFR2 in VASP"], "why": "Our set-up doesn't run it."}, {"methods": ["AFQMC on the volume, on r²SCAN in our DFT code"], "why": "Our set-up doesn't run it: AFQMC isn't set up for Re, for want of an atomic dataset with which its Hartree–Fock and RPA parts are known to be sound."}]}